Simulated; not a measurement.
{"formula": "ThO2", "space_group": "Fm-3m", "property": "permittivity and refractive index", "units": {}, "notes": ["A static permittivity can change greatly with temperature where a phonon is soft.", "An index that is measured with visible or near-infrared light lies above its long-wavelength limit, and the more so the nearer the light is to the gap.", "The starting structure is a measured one from the Crystallography Open Database, with 3 atoms in the primitive cell.", "A method without structure_from relaxed the crystal itself. Its time sums all of its runs on this crystal, with any search of magnetic orders. A method with structure_from starts from that ground state, whose runs its time leaves out, and so does one with relaxed_again_from, which then relaxes the crystal by its own method. Runs on elements and free atoms, which many crystals share, are mostly left out too. Machines differ, so like runs' times can differ severalfold. K-points are counted before symmetry."], "measured": [{"quantity": "static permittivity", "value": 20.4, "conditions": "through the Lyddane–Sachs–Teller relation, at room temperature, by infrared ellipsometry, on a single crystal", "source": "Knight et al., Journal of Applied Physics, 2020"}, {"quantity": "refractive index", "value": 2.105, "conditions": "for light of 589 nm", "source": "quoted by Peterson and Curtis, ORNL-4603, 1970"}], "calculated": {"hybrid functionals": [{"method": "r²SCAN with independent particles and HSE06's gap, at 589 nm", "program": "dft", "structure_from": "r²SCAN", "calculation": "an absorption spectrum", "values": {"refractive index": 2.07}, "minus_measured": {"refractive index": -0.04}, "vCPU_hours": 0.028, "longest_run": "r²SCAN single point with independent-particle optics (3 atoms, 7×7×7 k-mesh, 23 empty bands): 6 s on 4 vCPUs (AMD EPYC)", "time_is_shared_with": ["r²SCAN with independent particles and HSE06's gap, at long wavelengths"]}, {"method": "r²SCAN with independent particles and HSE06's gap, at long wavelengths", "program": "dft", "structure_from": "r²SCAN", "calculation": "an absorption spectrum", "qualified_as": {"refractive index": "not at the measured wavelength"}, "values": {"refractive index": 2.04}, "vCPU_hours": 0.028, "longest_run": "r²SCAN single point with independent-particle optics (3 atoms, 7×7×7 k-mesh, 23 empty bands): 6 s on 4 vCPUs (AMD EPYC)", "time_is_shared_with": ["r²SCAN with independent particles and HSE06's gap, at 589 nm"]}]}}